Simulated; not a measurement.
{"formula": "Ba(IO3)2·H2O", "space_group": "C2/c", "property": "formation and cohesive energy", "units": {"formation energy": "eV per atom", "cohesive energy": "eV per atom"}, "notes": ["A measured enthalpy of formation is usually for about 298 K, and from the elements in their standard states. It includes zero-point motion and the heat that the compound and its elements take up from 0 K, which a calculated formation energy leaves out.", "The measured volume is a single paper's, mostly at room temperature, and other papers' can differ from it by 1 or 2%.", "The starting structure is a measured one from the Crystallography Open Database, with 24 atoms in the primitive cell.", "A method without structure_from relaxed the crystal itself. Its time sums all of its runs on this crystal, with any search of magnetic orders. A method with structure_from starts from that ground state, whose runs its time leaves out, and so does one with relaxed_again_from, which then relaxes the crystal by its own method. Runs on elements and free atoms, which many crystals share, are mostly left out too. Machines differ, so like runs' times can differ severalfold. K-points are counted before symmetry."], "measured": [{"quantity": "enthalpy of formation", "value": -1.142, "conditions": "taken here to be of the form with space group C2/c", "source": "quoted from Dean, Lange's Handbook of Chemistry, 1979"}, {"quantity": "cohesive energy", "value": 3.37, "conditions": "as an enthalpy, which we made from the first enthalpy of formation above and the elements' measured enthalpies of atomisation at 298 K", "source": "for the elements, McBride et al., NASA Glenn Coefficients for Calculating Thermodynamic Properties of Individual Species, 2002; Cox et al., CODATA Key Values for Thermodynamics, 1989", "remark": "Vibrations, and the free atoms' spin–orbit coupling, usually put such a value below the cohesive energy that is calculated without them, most of all with light or with heavy elements."}], "calculated": {"the local density approximation": [{"method": "LDA", "program": "our DFT code", "notes": ["Its PAW files were made for PBE, and in tests two programs' LDA formation energies typically differed by 0.01 eV per atom, and by 0.02 in oxides."], "values": {"formation energy": -1.328}, "minus_measured": {"formation energy": -0.186}, "volume_above_measured_percent": -9.0, "vCPU_hours": 0.12, "longest_run": "Our DFT code, LDA single point (24 atoms, 3×3×3 k-mesh, spin-polarised): 8 s on 4 vCPUs (AMD EPYC)"}], "GGAs": [{"method": "BLYP", "program": "our DFT code", "values": {"formation energy": -0.987}, "minus_measured": {"formation energy": 0.155}, "volume_above_measured_percent": 13.9, "vCPU_hours": 0.14, "longest_run": "Our DFT code, BLYP single point (24 atoms, 96 k-points): 12 s on 4 vCPUs (AMD EPYC)"}, {"method": "PBE", "program": "our DFT code", "values": {"formation energy": -1.036}, "minus_measured": {"formation energy": 0.106}, "volume_above_measured_percent": 6.7, "vCPU_hours": 0.13, "longest_run": "Our DFT code, PBE single point (24 atoms, 96 k-points): 12 s on 4 vCPUs (AMD EPYC)"}, {"method": "PBEsol", "program": "our DFT code", "values": {"formation energy": -1.12}, "minus_measured": {"formation energy": 0.022}, "volume_above_measured_percent": -2.4, "vCPU_hours": 0.15, "longest_run": "Our DFT code, PBEsol single point (24 atoms, 3×3×3 k-mesh, spin-polarised): 10 s on 4 vCPUs (AMD EPYC)"}, {"method": "revPBE", "program": "our DFT code", "values": {"formation energy": -0.906}, "minus_measured": {"formation energy": 0.236}, "volume_above_measured_percent": 18.0, "vCPU_hours": 0.16, "longest_run": "Our DFT code, revPBE single point with band energies (24 atoms, 24 k-points, bands at 74 k-points): 12 s on 16 vCPUs (AMD EPYC)"}, {"method": "RPBE", "program": "our DFT code", "values": {"formation energy": -0.907}, "minus_measured": {"formation energy": 0.235}, "volume_above_measured_percent": 23.0, "vCPU_hours": 0.17, "longest_run": "Our DFT code, RPBE relaxation (24 atoms, 3×3×3 k-mesh, 12 steps): 12 s on 16 vCPUs (AMD EPYC)"}], "GGAs with dispersion forces": [{"method": "BEEF-vdW", "program": "VASP 6.6.1", "values": {"formation energy": -1.059}, "minus_measured": {"formation energy": 0.083}, "volume_above_measured_percent": 10.3}, {"method": "optB86b-vdW", "program": "VASP 6.6.1", "values": {"formation energy": -1.158}, "minus_measured": {"formation energy": -0.016}, "volume_above_measured_percent": -1.5}, {"method": "optB88-vdW", "program": "VASP 6.6.1", "values": {"formation energy": -1.181}, "minus_measured": {"formation energy": -0.039}, "volume_above_measured_percent": -0.4}, {"method": "PBE+D3", "program": "our DFT code", "values": {"formation energy": -1.106}, "minus_measured": {"formation energy": 0.036}, "volume_above_measured_percent": 0.9, "vCPU_hours": 0.11, "longest_run": "Our DFT code, PBE+D3 single point (24 atoms, 108 k-points): 12 s on 4 vCPUs (AMD EPYC)"}, {"method": "rev-vdW-DF2", "program": "VASP 6.6.1", "values": {"formation energy": -1.144}, "minus_measured": {"formation energy": -0.002}, "volume_above_measured_percent": -0.9}, {"method": "revPBE+D3", "program": "our DFT code", "values": {"formation energy": -1.041}, "minus_measured": {"formation energy": 0.101}, "volume_above_measured_percent": 2.1, "vCPU_hours": 0.12, "longest_run": "Our DFT code, revPBE+D3 single point (24 atoms, 108 k-points): 13 s on 4 vCPUs (AMD EPYC)"}, {"method": "rVV10", "program": "VASP 6.6.1", "values": {"formation energy": -1.169}, "minus_measured": {"formation energy": -0.027}, "volume_above_measured_percent": 0.7}, {"method": "vdW-DF-cx", "program": "VASP 6.6.1", "values": {"formation energy": -1.121}, "minus_measured": {"formation energy": 0.021}, "volume_above_measured_percent": -2.4}, {"method": "vdW-DF2", "program": "VASP 6.6.1", "values": {"formation energy": -1.146}, "minus_measured": {"formation energy": -0.004}, "volume_above_measured_percent": 8.3}, {"method": "vdW-DF3-opt2", "program": "VASP 6.6.1", "values": {"formation energy": -1.177}, "minus_measured": {"formation energy": -0.035}, "volume_above_measured_percent": -2.2}], "meta-GGAs": [{"method": "LAK", "program": "VASP 6.6.1", "values": {"formation energy": -1.191}, "minus_measured": {"formation energy": -0.049}, "volume_above_measured_percent": 2.1}, {"method": "MS2", "program": "VASP 6.6.1", "values": {"formation energy": -1.109}, "minus_measured": {"formation energy": 0.033}, "volume_above_measured_percent": 0.8}, {"method": "revTPSS", "program": "VASP 6.6.1", "notes": ["In our tests this functional took one or more elements, which it isn't run on, to energies that seem too low by over 0.1 eV per atom. A compound could do the same."], "values": {"formation energy": -1.013}, "minus_measured": {"formation energy": 0.129}, "volume_above_measured_percent": 1.4}, {"method": "r²SCAN", "program": "our DFT code", "values": {"formation energy": -1.115, "cohesive energy": 3.54}, "minus_measured": {"formation energy": 0.027, "cohesive energy": 0.17}, "volume_above_measured_percent": 0.5, "vCPU_hours": 0.27, "longest_run": "Our DFT code, r²SCAN single point (24 atoms, 3×3×3 k-mesh, spin-polarised): 21 s on 4 vCPUs (AMD EPYC)"}, {"method": "r²SCAN", "program": "VASP 6.6.1", "values": {"formation energy": -1.143, "cohesive energy": 3.55}, "minus_measured": {"formation energy": -0.001, "cohesive energy": 0.18}, "volume_above_measured_percent": 0.3}, {"method": "r²SCAN+D3", "program": "our DFT code", "values": {"formation energy": -1.151}, "minus_measured": {"formation energy": -0.009}, "volume_above_measured_percent": -1.6, "vCPU_hours": 0.12, "longest_run": "Our DFT code, r²SCAN+D3 single point (24 atoms, 3×3×3 k-mesh, spin-polarised): 12 s on 4 vCPUs (AMD EPYC)"}, {"method": "r²SCAN+D4", "program": "our DFT code", "values": {"formation energy": -1.152}, "minus_measured": {"formation energy": -0.01}, "volume_above_measured_percent": -1.4, "vCPU_hours": 0.13, "longest_run": "Our DFT code, r²SCAN+D4 single point (24 atoms, 3×3×3 k-mesh, spin-polarised): 12 s on 4 vCPUs (AMD EPYC)"}, {"method": "r²SCAN+rVV10", "program": "our DFT code", "values": {"formation energy": -1.169, "cohesive energy": 3.65}, "minus_measured": {"formation energy": -0.027, "cohesive energy": 0.28}, "volume_above_measured_percent": -2.7, "vCPU_hours": 0.2, "longest_run": "Our DFT code, r²SCAN+rVV10 single point with band energies (24 atoms, 3×3×3 k-mesh, bands at 70 k-points): 10 s on 16 vCPUs (AMD EPYC)"}, {"method": "SCAN", "program": "VASP 6.6.1", "values": {"formation energy": -1.17}, "minus_measured": {"formation energy": -0.028}, "volume_above_measured_percent": -0.9}, {"method": "r²SCAN+rVV10, corrected for spin–orbit coupling", "program": "our DFT code", "structure_from": "r²SCAN+rVV10", "spin_orbit_shift_from": {"formation energy": "r²SCAN+rVV10+SOC in our DFT code"}, "values": {"formation energy": -1.159}, "minus_measured": {"formation energy": -0.017}, "vCPU_hours": 0.044, "longest_run": "Our DFT code, r²SCAN+rVV10+SOC single point with band energies (24 atoms, 24 k-points, bands at 13 k-points): 10 s on 16 vCPUs (AMD EPYC)"}, {"method": "r²SCAN, corrected for spin–orbit coupling", "program": "our DFT code", "structure_from": "r²SCAN", "spin_orbit_shift_from": {"formation energy": "r²SCAN+SOC in our DFT code"}, "values": {"formation energy": -1.105}, "minus_measured": {"formation energy": 0.037}, "vCPU_hours": 0.076, "longest_run": "Our DFT code, r²SCAN+SOC single point with band energies (24 atoms, 24 k-points, bands at 12 k-points): 17 s on 16 vCPUs (AMD EPYC)"}], "hybrid functionals": [{"method": "B3LYP", "program": "our DFT code", "values": {"formation energy": -1.009}, "minus_measured": {"formation energy": 0.133}, "volume_above_measured_percent": 8.3, "vCPU_hours": 0.45, "longest_run": "Our DFT code, B3LYP relaxation (24 atoms, 2×2×2 k-mesh, 8 steps): 34 s on 16 vCPUs (AMD EPYC)"}, {"method": "HSE06", "program": "our DFT code", "values": {"formation energy": -1.007}, "minus_measured": {"formation energy": 0.135}, "volume_above_measured_percent": 3.3, "vCPU_hours": 0.55, "longest_run": "Our DFT code, HSE06 relaxation (24 atoms, 2×2×2 k-mesh, 8 steps): 32 s on 16 vCPUs (AMD EPYC)"}, {"method": "HSE06+D3", "program": "our DFT code", "values": {"formation energy": -1.079}, "minus_measured": {"formation energy": 0.063}, "volume_above_measured_percent": -2.8, "vCPU_hours": 0.37, "longest_run": "Our DFT code, HSE06+D3 relaxation (24 atoms, 2×2×2 k-mesh, 7 steps): 20 s on 16 vCPUs (AMD EPYC)"}, {"method": "HSEsol", "program": "our DFT code", "values": {"formation energy": -1.079}, "minus_measured": {"formation energy": 0.063}, "volume_above_measured_percent": -3.1, "vCPU_hours": 2.0, "longest_run": "Our DFT code, HSEsol relaxation (24 atoms, 2×2×2 k-mesh, 13 steps): 5.1 min on 16 vCPUs (AMD EPYC)"}, {"method": "PBE0", "program": "our DFT code", "values": {"formation energy": -1.015}, "minus_measured": {"formation energy": 0.127}, "volume_above_measured_percent": 2.9, "vCPU_hours": 0.47, "longest_run": "Our DFT code, PBE0 relaxation (24 atoms, 2×2×2 k-mesh, 8 steps): 26 s on 16 vCPUs (AMD EPYC)"}, {"method": "r²SCAN0", "program": "our DFT code", "values": {"formation energy": -1.065}, "minus_measured": {"formation energy": 0.077}, "volume_above_measured_percent": -0.8, "vCPU_hours": 0.41, "longest_run": "Our DFT code, r²SCAN0 relaxation (24 atoms, 2×2×2 k-mesh, 7 steps): 25 s on 16 vCPUs (AMD EPYC)"}, {"method": "r²SCANh", "program": "our DFT code", "values": {"formation energy": -1.094}, "minus_measured": {"formation energy": 0.048}, "volume_above_measured_percent": 0.0, "vCPU_hours": 0.53, "longest_run": "Our DFT code, r²SCANh single point with band energies (24 atoms, 16 k-points, bands at 2 k-points): 38 s on 16 vCPUs (Intel Xeon)"}, {"method": "HSE06, corrected for spin–orbit coupling", "program": "our DFT code", "structure_from": "HSE06", "spin_orbit_shift_from": {"formation energy": "r²SCAN+SOC in our DFT code"}, "values": {"formation energy": -0.996}, "minus_measured": {"formation energy": 0.146}, "vCPU_hours": 1.0, "longest_run": "Our DFT code, HSE06+SOC single point with band energies (24 atoms, 16 k-points, bands at 1 k-point): 1.8 min on 32 vCPUs (AMD EPYC)"}]}, "without_a_value": [{"methods": ["AM05 in VASP"], "why": "It ran, and gave no value of this that we count. Its report says: Elemental O couldn't be calculated in AM05, so there is no formation energy."}, {"methods": ["OFR2 in VASP"], "why": "Our set-up doesn't run it."}]}